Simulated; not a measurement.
{"formula": "YFe3", "space_group": "R-3m", "property": "magnetic order and moments", "units": {"net spin moment": "μB per formula unit"}, "notes": ["A real order can be non-collinear, or repeat over a longer distance than any of the few arrangements that are calculated.", "A measured moment includes the orbital part, which a calculation without spin–orbit coupling leaves out.", "A ground state's magnetic order is among collinear orders.", "A ground state's net spin moment is of the spins alone.", "A hybrid's magnetic order is among a few collinear orders from r²SCAN's search.", "Where a quantity has two measured values, the differences are from the first that is of the same thing as the calculation.", "The starting structure is a calculated one from the Materials Project, with 12 atoms in the primitive cell.", "Each ground state has the lowest of a few collinear magnetic orders, which needn't be the real crystal's.", "A method without structure_from relaxed the crystal itself. Its time sums all of its runs on this crystal, with any search of magnetic orders. A method with structure_from starts from that ground state, whose runs its time leaves out, and so does one with relaxed_again_from, which then relaxes the crystal by its own method. Runs on elements and free atoms, which many crystals share, are mostly left out too. Machines differ, so like runs' times can differ severalfold. K-points are counted before symmetry."], "measured": [{"quantity": "magnetic order", "value": "ferromagnetic", "source": "quoted by Kądziołka-Gaweł and Bajorek, Hyperfine Interactions, 2014"}, {"quantity": "net moment", "value": 5.32, "conditions": "at 2 K, by SQUID magnetometry, on a polycrystal", "source": "Kądziołka-Gaweł and Bajorek, Hyperfine Interactions, 2014"}, {"quantity": "net moment", "value": 4.88, "conditions": "at a low temperature", "source": "quoted by Abu-Elmagd et al., Scientific Reports, 2023"}], "calculated": {"the local density approximation": [{"method": "LDA", "program": "our DFT code", "values": {"magnetic order": "ferromagnetic", "net spin moment": 4.27}, "minus_measured": {"net spin moment": -1.05}, "vCPU_hours": 4.7, "longest_run": "Our DFT code, LDA single point, with its SCF unconverged (12 atoms, 196 k-points, spin-polarised, light settings): 5.6 min on 4 vCPUs (AMD EPYC)"}], "GGAs": [{"method": "BLYP", "program": "our DFT code", "values": {"magnetic order": "ferromagnetic", "net spin moment": 5.7}, "minus_measured": {"net spin moment": 0.38}, "vCPU_hours": 4.1, "longest_run": "Our DFT code, BLYP single point (12 atoms, 196 k-points, spin-polarised, light settings): 7.2 min on 4 vCPUs (AMD EPYC)"}, {"method": "PBE", "program": "VASP 6.6.1", "values": {"magnetic order": "ferromagnetic", "net spin moment": 5.38}, "minus_measured": {"net spin moment": 0.06}}, {"method": "PBE", "program": "our DFT code", "values": {"magnetic order": "ferromagnetic", "net spin moment": 5.43}, "minus_measured": {"net spin moment": 0.11}, "vCPU_hours": 1.1, "longest_run": "Our DFT code, PBE single point (12 atoms, 196 k-points, spin-polarised, light settings): 3.6 min on 4 vCPUs (AMD EPYC)"}, {"method": "PBEsol", "program": "our DFT code", "values": {"magnetic order": "ferromagnetic", "net spin moment": 4.86}, "minus_measured": {"net spin moment": -0.46}, "vCPU_hours": 7.2, "longest_run": "Our DFT code, PBEsol single point (24 atoms, 256 k-points, spin-polarised): 8.3 min on 16 vCPUs (AMD EPYC)"}, {"method": "PBEsol", "program": "VASP 6.6.1", "values": {"magnetic order": "ferromagnetic", "net spin moment": 4.81}, "minus_measured": {"net spin moment": -0.51}}, {"method": "revPBE", "program": "our DFT code", "values": {"magnetic order": "ferromagnetic", "net spin moment": 5.97}, "minus_measured": {"net spin moment": 0.65}, "vCPU_hours": 2.1, "longest_run": "Our DFT code, revPBE single point, with its SCF unconverged (12 atoms, 196 k-points, spin-polarised, light settings): 4.8 min on 4 vCPUs (AMD EPYC)"}, {"method": "RPBE", "program": "our DFT code", "values": {"magnetic order": "ferromagnetic", "net spin moment": 6.06}, "minus_measured": {"net spin moment": 0.74}, "vCPU_hours": 2.4, "longest_run": "Our DFT code, RPBE single point, with its SCF unconverged (12 atoms, 196 k-points, spin-polarised, light settings): 5.2 min on 4 vCPUs (AMD EPYC)"}], "GGAs with dispersion forces": [{"method": "BEEF-vdW", "program": "VASP 6.6.1", "values": {"magnetic order": "ferromagnetic", "net spin moment": 6.07}, "minus_measured": {"net spin moment": 0.75}}, {"method": "optB86b-vdW", "program": "VASP 6.6.1", "values": {"magnetic order": "ferromagnetic", "net spin moment": 5.17}, "minus_measured": {"net spin moment": -0.15}}, {"method": "PBE+D3", "program": "our DFT code", "values": {"magnetic order": "ferromagnetic", "net spin moment": 5.1}, "minus_measured": {"net spin moment": -0.22}, "vCPU_hours": 2.6, "longest_run": "Our DFT code, PBE+D3 single point, with its SCF unconverged (12 atoms, 196 k-points, spin-polarised, light settings): 5.6 min on 4 vCPUs (AMD EPYC)"}, {"method": "rev-vdW-DF2", "program": "VASP 6.6.1", "values": {"magnetic order": "ferromagnetic", "net spin moment": 5.13}, "minus_measured": {"net spin moment": -0.19}}, {"method": "revPBE+D3", "program": "our DFT code", "values": {"magnetic order": "ferromagnetic", "net spin moment": 5.19}, "minus_measured": {"net spin moment": -0.13}, "vCPU_hours": 2.1, "longest_run": "Our DFT code, revPBE+D3 single point, with its SCF unconverged (12 atoms, 196 k-points, spin-polarised, light settings): 5.5 min on 4 vCPUs (AMD EPYC)"}, {"method": "rVV10", "program": "VASP 6.6.1", "values": {"magnetic order": "ferromagnetic", "net spin moment": 5.05}, "minus_measured": {"net spin moment": -0.27}}, {"method": "vdW-DF-cx", "program": "VASP 6.6.1", "values": {"magnetic order": "ferromagnetic", "net spin moment": 5.05}, "minus_measured": {"net spin moment": -0.27}}, {"method": "vdW-DF2", "program": "VASP 6.6.1", "values": {"magnetic order": "ferromagnetic", "net spin moment": 5.68}, "minus_measured": {"net spin moment": 0.36}}, {"method": "vdW-DF3-opt2", "program": "VASP 6.6.1", "values": {"magnetic order": "ferromagnetic", "net spin moment": 5.05}, "minus_measured": {"net spin moment": -0.27}}], "meta-GGAs": [{"method": "LAK", "program": "VASP 6.6.1", "values": {"magnetic order": "ferrimagnetic", "net spin moment": 6.67}, "minus_measured": {"net spin moment": 1.35}}, {"method": "MS2", "program": "VASP 6.6.1", "notes": ["In our tests on magnetic metals, MS2's runs in VASP on one structure settled in states up to 0.17 eV per atom apart."], "values": {"magnetic order": "ferromagnetic", "net spin moment": 5.6}, "minus_measured": {"net spin moment": 0.28}}, {"method": "revTPSS", "program": "VASP 6.6.1", "values": {"magnetic order": "ferromagnetic", "net spin moment": 5.41}, "minus_measured": {"net spin moment": 0.09}}, {"method": "r²SCAN", "program": "our DFT code", "notes": ["In our tests r²SCAN made most magnetic metals' net moments too large, a few by over half. A weak moment can be several times too large, and even a large one may not be real."], "values": {"magnetic order": "ferrimagnetic", "net spin moment": 6.47}, "minus_measured": {"net spin moment": 1.15}, "vCPU_hours": 1.4, "H100_GPU_hours": 0.0021, "longest_run": "Our DFT code, r²SCAN single point (24 atoms, 100 k-points, spin-polarised, light settings): 2.3 min on 4 vCPUs (Intel Xeon 6975P-C)"}, {"method": "r²SCAN", "program": "VASP 6.6.1", "notes": ["In our tests r²SCAN made most magnetic metals' net moments too large, a few by over half. A weak moment can be several times too large, and even a large one may not be real."], "values": {"magnetic order": "ferrimagnetic", "net spin moment": 6.53}, "minus_measured": {"net spin moment": 1.21}}, {"method": "r²SCAN", "program": "ABINIT 10.8.3", "notes": ["In our tests r²SCAN made most magnetic metals' net moments too large, a few by over half. A weak moment can be several times too large, and even a large one may not be real."], "values": {"magnetic order": "ferrimagnetic", "net spin moment": 6.54}, "minus_measured": {"net spin moment": 1.22}}, {"method": "r²SCAN+D3", "program": "our DFT code", "notes": ["In our tests, without D3, r²SCAN made most magnetic metals' net moments too large, a few by over half. A weak moment can be several times too large, and even a large one may not be real."], "values": {"magnetic order": "ferrimagnetic", "net spin moment": 6.42}, "minus_measured": {"net spin moment": 1.1}, "vCPU_hours": 1.5, "longest_run": "Our DFT code, r²SCAN+D3 single point (12 atoms, 196 k-points, spin-polarised, light settings): 29 s on 4 vCPUs (AMD EPYC)"}, {"method": "r²SCAN+D4", "program": "our DFT code", "notes": ["In our tests, without D4, r²SCAN made most magnetic metals' net moments too large, a few by over half. A weak moment can be several times too large, and even a large one may not be real."], "values": {"magnetic order": "ferrimagnetic", "net spin moment": 6.45}, "minus_measured": {"net spin moment": 1.13}, "vCPU_hours": 2.0, "longest_run": "Our DFT code, r²SCAN+D4 single point (24 atoms, 128 k-points, spin-polarised, light settings): 72 s on 16 vCPUs (Intel Xeon)"}, {"method": "r²SCAN+rVV10", "program": "our DFT code", "notes": ["In our tests, without rVV10, r²SCAN made most magnetic metals' net moments too large, a few by over half. A weak moment can be several times too large, and even a large one may not be real."], "values": {"magnetic order": "ferrimagnetic", "net spin moment": 6.44}, "minus_measured": {"net spin moment": 1.12}, "vCPU_hours": 2.2, "longest_run": "Our DFT code, r²SCAN+rVV10 relaxation (12 atoms, 196 k-points, spin-polarised, 3 steps): 46 s on 16 vCPUs (AMD EPYC)"}], "hybrid functionals": [{"method": "B3LYP", "program": "our DFT code", "qualified_as": {"magnetic order": "its energy against the other sort of order wasn't established"}, "values": {"magnetic order": "ferrimagnetic", "net spin moment": 6.63}, "minus_measured": {"net spin moment": 1.31}, "vCPU_hours": 15, "H100_GPU_hours": 0.0021, "longest_run": "Our DFT code, B3LYP single point (12 atoms, 64 k-points, spin-polarised): 16 min on 16 vCPUs (Intel Xeon)"}, {"method": "HSE06", "program": "our DFT code", "qualified_as": {"magnetic order": "its energy against the other sort of order wasn't established"}, "values": {"magnetic order": "ferrimagnetic", "net spin moment": 7.45}, "minus_measured": {"net spin moment": 2.13}, "vCPU_hours": 7.0, "H100_GPU_hours": 0.0021, "longest_run": "Our DFT code, HSE06 relaxation (12 atoms, 64 k-points, spin-polarised, 6 steps): 8.1 min on 16 vCPUs (AMD EPYC)"}, {"method": "HSE06+D3", "program": "our DFT code", "qualified_as": {"magnetic order": "its energy against the other sort of order wasn't established"}, "values": {"magnetic order": "ferrimagnetic", "net spin moment": 7.22}, "minus_measured": {"net spin moment": 1.9}, "vCPU_hours": 10, "longest_run": "Our DFT code, HSE06+D3 relaxation (12 atoms, 64 k-points, spin-polarised, 6 steps): 11 min on 16 vCPUs (AMD EPYC)"}, {"method": "HSEsol", "program": "our DFT code", "qualified_as": {"magnetic order": "its energy against the other sort of order wasn't established"}, "values": {"magnetic order": "ferrimagnetic", "net spin moment": 7.21}, "minus_measured": {"net spin moment": 1.89}, "vCPU_hours": 7.0, "H100_GPU_hours": 0.0021, "longest_run": "Our DFT code, HSEsol relaxation (12 atoms, 64 k-points, spin-polarised, 5 steps): 6.1 min on 16 vCPUs (AMD EPYC)"}, {"method": "r²SCAN0", "program": "our DFT code", "qualified_as": {"magnetic order": "its energy against the other sort of order wasn't established"}, "values": {"magnetic order": "ferrimagnetic", "net spin moment": 7.6}, "minus_measured": {"net spin moment": 2.28}, "vCPU_hours": 25, "H100_GPU_hours": 0.0021, "longest_run": "Our DFT code, r²SCAN0 relaxation (12 atoms, 64 k-points, spin-polarised, 9 steps): 28 min on 16 vCPUs (AMD EPYC)"}, {"method": "r²SCANh", "program": "our DFT code", "qualified_as": {"magnetic order": "its energy against the other sort of order wasn't established"}, "values": {"magnetic order": "ferrimagnetic", "net spin moment": 6.65}, "minus_measured": {"net spin moment": 1.33}, "vCPU_hours": 11, "H100_GPU_hours": 0.0021, "longest_run": "Our DFT code, r²SCANh relaxation (12 atoms, 64 k-points, spin-polarised, 6 steps): 10 min on 16 vCPUs (AMD EPYC)"}]}, "without_a_value": [{"methods": ["PBE0 in our DFT code"], "why": "It gave no result. The electrons did not reach self-consistency."}, {"methods": ["AM05 in VASP"], "why": "Our set-up doesn't run it."}, {"methods": ["optB88-vdW in VASP"], "why": "Our set-up doesn't run it."}, {"methods": ["PBE+U in our DFT code"], "why": "Our set-up doesn't run it: PBE+U's Hubbard U and elements' energies were fitted to oxides, and don't hold in an alloy."}, {"methods": ["SCAN in VASP"], "why": "Our set-up doesn't run it."}, {"methods": ["r²SCAN-L in VASP"], "why": "Our set-up doesn't run it."}, {"methods": ["OFR2 in VASP"], "why": "Our set-up doesn't run it."}]}